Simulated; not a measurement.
{"formula": "MnF2", "space_group": "P4_2/mnm", "property": "permittivity and refractive index", "units": {}, "notes": ["The starting structure is a measured one from the Crystallography Open Database, with 6 atoms in the primitive cell.", "The ground states with a U are in r²SCAN+U (U = 1.7 eV on Mn) and PBE+U (U = 3.9 eV on Mn).", "Each ground state has the lowest of a few collinear magnetic orders, which needn't be the real crystal's.", "A method without structure_from relaxed the crystal itself. Its time sums all of its runs on this crystal, with any search of magnetic orders. A method with structure_from starts from that ground state, whose runs its time leaves out, and so does one with relaxed_again_from, which then relaxes the crystal by its own method. Runs on elements and free atoms, which many crystals share, are mostly left out too. Machines differ, so like runs' times can differ severalfold. K-points are counted before symmetry."], "caution": "Some of these results are doubtful; see the notes after them.", "measured": [{"quantity": "electronic permittivity along c", "value": 2.25, "conditions": "along c, from 5 to 300 K, by infrared reflectivity, on a single crystal", "source": "Schleck et al., arXiv:0910.3137, 2009"}, {"quantity": "birefringence", "value": 0.029, "conditions": "for light of 632 nm", "source": "quoted by Liu, thesis, 2012"}], "calculated": {"the local density approximation": [{"method": "LDA", "program": "our DFT code", "structure_from": "LDA", "calculation": "the dielectric response", "magnetic_order_of_its_ground_state": "antiferromagnetic", "qualified_as": {"birefringence": "of the electrons alone, at long wavelengths; in size; not at the measured wavelength"}, "values": {"electronic permittivity along c": 3.29, "birefringence": 0.0697}, "minus_measured": {"electronic permittivity along c": 1.04}, "vCPU_hours": 0.22, "longest_run": "Our DFT code, LDA DFPT Γ-point phonons, permittivity and Born charges with their ground state (6 atoms, 192 k-points, 768-point k-mesh for the field's response in a reduced basis, spin-polarised): 50 s on 16 vCPUs (Intel Xeon)"}], "GGAs": [{"method": "BLYP", "program": "our DFT code", "structure_from": "BLYP", "calculation": "the dielectric response", "magnetic_order_of_its_ground_state": "antiferromagnetic", "qualified_as": {"birefringence": "of the electrons alone, at long wavelengths; in size; not at the measured wavelength"}, "values": {"electronic permittivity along c": 2.83, "birefringence": 0.0119}, "minus_measured": {"electronic permittivity along c": 0.58}, "vCPU_hours": 0.25, "longest_run": "Our DFT code, BLYP DFPT Γ-point phonons, permittivity and Born charges with their ground state (6 atoms, 180 k-points, 360-point k-mesh for the field's response in a reduced basis, spin-polarised): 57 s on 16 vCPUs (Intel Xeon)"}, {"method": "PBE", "program": "our DFT code", "structure_from": "PBE", "calculation": "the dielectric response", "magnetic_order_of_its_ground_state": "antiferromagnetic", "qualified_as": {"birefringence": "of the electrons alone, at long wavelengths; in size; not at the measured wavelength"}, "values": {"electronic permittivity along c": 2.85, "birefringence": 0.00398}, "minus_measured": {"electronic permittivity along c": 0.6}, "vCPU_hours": 0.2, "longest_run": "Our DFT code, PBE DFPT Γ-point phonons, permittivity and Born charges with their ground state (6 atoms, 180 k-points, 360-point k-mesh for the field's response in a reduced basis, spin-polarised): 46 s on 16 vCPUs (Intel Xeon)"}, {"method": "PBEsol", "program": "our DFT code", "structure_from": "PBEsol", "calculation": "the dielectric response", "magnetic_order_of_its_ground_state": "antiferromagnetic", "qualified_as": {"birefringence": "of the electrons alone, at long wavelengths; in size; not at the measured wavelength"}, "values": {"electronic permittivity along c": 3.0, "birefringence": 0.0185}, "minus_measured": {"electronic permittivity along c": 0.75}, "vCPU_hours": 0.19, "longest_run": "Our DFT code, PBEsol DFPT Γ-point phonons, permittivity and Born charges with their ground state (6 atoms, 180 k-points, 360-point k-mesh for the field's response in a reduced basis, spin-polarised): 43 s on 16 vCPUs (Intel Xeon)"}, {"method": "PBEsol", "program": "our DFT code", "structure_from": "r²SCAN+U", "calculation": "the electrons' response", "magnetic_order_of_its_ground_state": "antiferromagnetic", "qualified_as": {"electronic permittivity along c": "on the structure from r²SCAN+U", "birefringence": "on the structure from r²SCAN+U, of the electrons alone, at long wavelengths; in size; not at the measured wavelength"}, "values": {"electronic permittivity along c": 2.95, "birefringence": 0.00368}, "minus_measured": {"electronic permittivity along c": 0.7}, "vCPU_hours": 0.13, "longest_run": "Our DFT code, PBEsol DFPT permittivity and Born charges with their ground state (6 atoms, 175 k-points, 288-point k-mesh for the field's response in a reduced basis, spin-polarised): 1.9 min on 4 vCPUs (Intel Xeon)"}, {"method": "revPBE", "program": "our DFT code", "structure_from": "revPBE", "calculation": "the dielectric response", "magnetic_order_of_its_ground_state": "antiferromagnetic", "qualified_as": {"birefringence": "of the electrons alone, at long wavelengths; in size; not at the measured wavelength"}, "values": {"electronic permittivity along c": 2.73, "birefringence": 0.00624}, "minus_measured": {"electronic permittivity along c": 0.48}, "vCPU_hours": 0.51, "longest_run": "Our DFT code, revPBE DFPT Γ-point phonons, permittivity and Born charges with their ground state (6 atoms, 160 k-points, 640-point k-mesh for the field's response in a reduced basis, spin-polarised): 1.9 min on 16 vCPUs (Intel Xeon)"}, {"method": "RPBE", "program": "our DFT code", "structure_from": "RPBE", "calculation": "the dielectric response", "magnetic_order_of_its_ground_state": "antiferromagnetic", "qualified_as": {"birefringence": "of the electrons alone, at long wavelengths; in size; not at the measured wavelength"}, "values": {"electronic permittivity along c": 2.7, "birefringence": 0.00864}, "minus_measured": {"electronic permittivity along c": 0.45}, "vCPU_hours": 0.42, "longest_run": "Our DFT code, RPBE DFPT Γ-point phonons, permittivity and Born charges with their ground state (6 atoms, 160 k-points, 640-point k-mesh for the field's response in a reduced basis, spin-polarised): 94 s on 16 vCPUs (Intel Xeon)"}], "GGAs with dispersion forces": [{"method": "PBE+D3", "program": "our DFT code", "structure_from": "PBE+D3", "calculation": "the dielectric response", "magnetic_order_of_its_ground_state": "antiferromagnetic", "qualified_as": {"birefringence": "of the electrons alone, at long wavelengths; in size; not at the measured wavelength"}, "caution": "Some of these results are doubtful; see the notes after them.", "values": {"electronic permittivity along c": 2.88, "birefringence": 0.00759}, "minus_measured": {"electronic permittivity along c": 0.63}, "vCPU_hours": 0.44, "longest_run": "Our DFT code, PBE+D3 DFPT Γ-point phonons, permittivity and Born charges with their ground state (6 atoms, 180 k-points, 360-point k-mesh for the field's response in a reduced basis, spin-polarised): 99 s on 16 vCPUs (Intel Xeon)"}, {"method": "revPBE+D3", "program": "our DFT code", "structure_from": "revPBE+D3", "calculation": "the dielectric response", "magnetic_order_of_its_ground_state": "antiferromagnetic", "qualified_as": {"birefringence": "of the electrons alone, at long wavelengths; in size; not at the measured wavelength"}, "caution": "Some of these results are doubtful; see the notes after them.", "values": {"electronic permittivity along c": 2.79, "birefringence": 0.000204}, "minus_measured": {"electronic permittivity along c": 0.54}, "vCPU_hours": 0.59, "longest_run": "Our DFT code, revPBE+D3 DFPT Γ-point phonons, permittivity and Born charges with their ground state (6 atoms, 180 k-points, 360-point k-mesh for the field's response in a reduced basis, spin-polarised): 2.2 min on 16 vCPUs (Intel Xeon)"}], "functionals with a Hubbard U": [{"method": "PBE+U", "program": "our DFT code", "structure_from": "PBE+U", "calculation": "the dielectric response", "magnetic_order_of_its_ground_state": "antiferromagnetic", "qualified_as": {"birefringence": "of the electrons alone, at long wavelengths; in size; not at the measured wavelength"}, "values": {"electronic permittivity along c": 2.48, "birefringence": 0.0342}, "minus_measured": {"electronic permittivity along c": 0.23}, "vCPU_hours": 0.22, "longest_run": "Our DFT code, PBE+U DFPT Γ-point phonons, permittivity and Born charges with their ground state (6 atoms, 175 k-points, spin-polarised): 50 s on 16 vCPUs (Intel Xeon)"}, {"method": "PBEsol+U", "program": "our DFT code", "relaxed_again_from": "r²SCAN+U", "calculation": "the dielectric response", "magnetic_order_of_its_ground_state": "antiferromagnetic", "qualified_as": {"electronic permittivity along c": "on the crystal relaxed again in that, with a U of 3.9 eV on Mn", "birefringence": "of the electrons alone, at long wavelengths, on the crystal relaxed again in that, with a U of 3.9 eV on Mn; in size; not at the measured wavelength"}, "values": {"electronic permittivity along c": 2.55, "birefringence": 0.0333}, "minus_measured": {"electronic permittivity along c": 0.3}, "vCPU_hours": 0.38, "longest_run": "Our DFT code, PBEsol+U relaxation (6 atoms, 175 k-points, spin-polarised, 5 steps): 75 s on 4 vCPUs (Intel Xeon)"}, {"method": "PBEsol+U", "program": "VASP 6.6.1", "relaxed_again_from": "r²SCAN+U", "calculation": "the dielectric response", "magnetic_order_of_its_ground_state": "antiferromagnetic", "qualified_as": {"electronic permittivity along c": "on the crystal relaxed again in that", "birefringence": "of the electrons alone, at long wavelengths, on the crystal relaxed again in that; in size; not at the measured wavelength"}, "notes": ["VASP calculated the response to a field by perturbation theory, and the vibrations at Γ from displacements in PBEsol+U, for the crystal as our DFT code relaxed it, in its magnetic order."], "values": {"electronic permittivity along c": 2.55, "birefringence": 0.0319}, "minus_measured": {"electronic permittivity along c": 0.3}}, {"method": "r²SCAN+U with independent particles and r²SCAN+U's gap", "program": "our DFT code", "structure_from": "r²SCAN+U", "calculation": "an absorption spectrum", "magnetic_order_of_its_ground_state": "antiferromagnetic", "qualified_as": {"electronic permittivity": "a mean over directions"}, "values": {"electronic permittivity": 2.35}, "vCPU_hours": 0.47, "longest_run": "Our DFT code, r²SCAN+U single point with independent-particle optics (6 atoms, 448 k-points, 29 empty bands, spin-polarised): 6.5 min on 4 vCPUs (Intel Xeon)", "time_is_shared_with": ["r²SCAN+U with independent particles and r²SCAN+U's gap, at 589 nm", "r²SCAN+U with independent particles and r²SCAN+U's gap, at long wavelengths"]}, {"method": "r²SCAN+U with independent particles and r²SCAN+U's gap, at 589 nm", "program": "our DFT code", "structure_from": "r²SCAN+U", "calculation": "an absorption spectrum", "magnetic_order_of_its_ground_state": "antiferromagnetic", "qualified_as": {"birefringence": "in size; not at the measured wavelength"}, "values": {"birefringence": 0.0243}, "vCPU_hours": 0.47, "longest_run": "Our DFT code, r²SCAN+U single point with independent-particle optics (6 atoms, 448 k-points, 29 empty bands, spin-polarised): 6.5 min on 4 vCPUs (Intel Xeon)", "time_is_shared_with": ["r²SCAN+U with independent particles and r²SCAN+U's gap", "r²SCAN+U with independent particles and r²SCAN+U's gap, at long wavelengths"]}, {"method": "r²SCAN+U with independent particles and r²SCAN+U's gap, at long wavelengths", "program": "our DFT code", "structure_from": "r²SCAN+U", "calculation": "an absorption spectrum", "magnetic_order_of_its_ground_state": "antiferromagnetic", "qualified_as": {"birefringence": "in size; not at the measured wavelength"}, "values": {"birefringence": 0.0234}, "vCPU_hours": 0.47, "longest_run": "Our DFT code, r²SCAN+U single point with independent-particle optics (6 atoms, 448 k-points, 29 empty bands, spin-polarised): 6.5 min on 4 vCPUs (Intel Xeon)", "time_is_shared_with": ["r²SCAN+U with independent particles and r²SCAN+U's gap", "r²SCAN+U with independent particles and r²SCAN+U's gap, at 589 nm"]}], "hybrid functionals": [{"method": "B3LYP", "program": "our DFT code", "structure_from": "B3LYP", "calculation": "the dielectric response", "magnetic_order_of_its_ground_state": "antiferromagnetic", "qualified_as": {"birefringence": "of the electrons alone, at long wavelengths; in size; not at the measured wavelength"}, "values": {"electronic permittivity along c": 2.37, "birefringence": 0.0256}, "minus_measured": {"electronic permittivity along c": 0.12}, "vCPU_hours": 5.5, "longest_run": "Our DFT code, B3LYP DFPT Γ-point phonons with their ground state (6 atoms, 175 k-points, spin-polarised): 9.7 min on 32 vCPUs (Intel Xeon)"}, {"method": "HSE06", "program": "our DFT code", "structure_from": "r²SCAN+U", "calculation": "the dielectric response", "magnetic_order_of_its_ground_state": "antiferromagnetic", "qualified_as": {"electronic permittivity along c": "on the structure from r²SCAN+U", "birefringence": "on the structure from r²SCAN+U, of the electrons alone, at long wavelengths; in size; not at the measured wavelength"}, "values": {"electronic permittivity along c": 2.33, "birefringence": 0.0279}, "minus_measured": {"electronic permittivity along c": 0.08}, "vCPU_hours": 4.1, "longest_run": "Our DFT code, HSE06 DFPT permittivity and Born charges with their ground state (6 atoms, 45 k-points, 96-point k-mesh for the field's response in a reduced basis, 360-point k-mesh for the sum of the electric susceptibility, 36-point k-mesh for the exact exchange in that response, spin-polarised): 15 min on 16 vCPUs (Intel Xeon)"}, {"method": "HSE06", "program": "our DFT code", "structure_from": "HSE06", "calculation": "the dielectric response", "magnetic_order_of_its_ground_state": "antiferromagnetic", "qualified_as": {"birefringence": "of the electrons alone, at long wavelengths; in size; not at the measured wavelength"}, "values": {"electronic permittivity along c": 2.33, "birefringence": 0.0269}, "minus_measured": {"electronic permittivity along c": 0.08}, "vCPU_hours": 7.7, "longest_run": "Our DFT code, HSE06 DFPT permittivity and Born charges with their ground state (6 atoms, 45 k-points, 96-point k-mesh for the field's response in a reduced basis, 36-point k-mesh for the exact exchange in that response, spin-polarised): 9.7 min on 16 vCPUs (Intel Xeon)"}, {"method": "HSE06", "program": "our DFT code", "structure_from": "r²SCAN", "calculation": "the dielectric response", "magnetic_order_of_its_ground_state": "antiferromagnetic", "qualified_as": {"electronic permittivity along c": "on the structure from r²SCAN", "birefringence": "on the structure from r²SCAN, of the electrons alone, at long wavelengths; in size; not at the measured wavelength"}, "values": {"electronic permittivity along c": 2.34, "birefringence": 0.0258}, "minus_measured": {"electronic permittivity along c": 0.09}, "vCPU_hours": 4.6, "longest_run": "Our DFT code, HSE06 DFPT permittivity and Born charges with their ground state (6 atoms, 45 k-points, 96-point k-mesh for the field's response in a reduced basis, 36-point k-mesh for the exact exchange in that response, spin-polarised): 17 min on 16 vCPUs (Intel Xeon)"}, {"method": "HSE06", "program": "our DFT code", "structure_from": "r²SCAN+rVV10", "calculation": "the dielectric response", "magnetic_order_of_its_ground_state": "antiferromagnetic", "qualified_as": {"electronic permittivity along c": "on the structure from r²SCAN+rVV10", "birefringence": "on the structure from r²SCAN+rVV10, of the electrons alone, at long wavelengths; in size; not at the measured wavelength"}, "values": {"electronic permittivity along c": 2.35, "birefringence": 0.0256}, "minus_measured": {"electronic permittivity along c": 0.1}, "vCPU_hours": 0.6, "longest_run": "Our DFT code, HSE06 DFPT permittivity and Born charges with their ground state (6 atoms, 54 k-points, spin-polarised): 70 s on 16 vCPUs (AMD EPYC)"}, {"method": "HSE06", "program": "our DFT code", "structure_from": "r²SCAN+D3", "calculation": "the dielectric response", "magnetic_order_of_its_ground_state": "antiferromagnetic", "qualified_as": {"electronic permittivity along c": "on the structure from r²SCAN+D3", "birefringence": "on the structure from r²SCAN+D3, of the electrons alone, at long wavelengths; in size; not at the measured wavelength"}, "values": {"electronic permittivity along c": 2.35, "birefringence": 0.0256}, "minus_measured": {"electronic permittivity along c": 0.1}, "vCPU_hours": 2.2, "longest_run": "Our DFT code, HSE06 DFPT permittivity and Born charges with their ground state (6 atoms, 45 k-points, 96-point k-mesh for the field's response in a reduced basis, 36-point k-mesh for the exact exchange in that response, spin-polarised): 8.0 min on 16 vCPUs (AMD EPYC)"}, {"method": "HSE06", "program": "our DFT code", "structure_from": "r²SCAN+D4", "calculation": "the dielectric response", "magnetic_order_of_its_ground_state": "antiferromagnetic", "qualified_as": {"electronic permittivity along c": "on the structure from r²SCAN+D4", "birefringence": "on the structure from r²SCAN+D4, of the electrons alone, at long wavelengths; in size; not at the measured wavelength"}, "values": {"electronic permittivity along c": 2.35, "birefringence": 0.0257}, "minus_measured": {"electronic permittivity along c": 0.1}, "vCPU_hours": 2.1, "longest_run": "Our DFT code, HSE06 DFPT permittivity and Born charges with their ground state (6 atoms, 45 k-points, 96-point k-mesh for the field's response in a reduced basis, 36-point k-mesh for the exact exchange in that response, spin-polarised): 7.8 min on 16 vCPUs (AMD EPYC)"}, {"method": "HSE06+D3", "program": "our DFT code", "structure_from": "HSE06+D3", "calculation": "the dielectric response", "magnetic_order_of_its_ground_state": "antiferromagnetic", "qualified_as": {"birefringence": "of the electrons alone, at long wavelengths; in size; not at the measured wavelength"}, "caution": "Some of these results are doubtful; see the notes after them.", "values": {"electronic permittivity along c": 2.35, "birefringence": 0.0263}, "minus_measured": {"electronic permittivity along c": 0.1}, "vCPU_hours": 2.3, "longest_run": "Our DFT code, HSE06+D3 DFPT Γ-point phonons with their ground state (6 atoms, 128 k-points, spin-polarised): 5.5 min on 16 vCPUs (Intel Xeon)"}, {"method": "HSEsol", "program": "our DFT code", "structure_from": "HSEsol", "calculation": "the dielectric response", "magnetic_order_of_its_ground_state": "antiferromagnetic", "qualified_as": {"birefringence": "of the electrons alone, at long wavelengths; in size; not at the measured wavelength"}, "values": {"electronic permittivity along c": 2.38, "birefringence": 0.0265}, "minus_measured": {"electronic permittivity along c": 0.13}, "vCPU_hours": 8.7, "longest_run": "Our DFT code, HSEsol DFPT permittivity and Born charges with their ground state (6 atoms, 45 k-points, 96-point k-mesh for the field's response in a reduced basis, 36-point k-mesh for the exact exchange in that response, spin-polarised): 21 min on 16 vCPUs (Intel Xeon)"}, {"method": "PBE0", "program": "our DFT code", "structure_from": "PBE0", "calculation": "the dielectric response", "magnetic_order_of_its_ground_state": "antiferromagnetic", "qualified_as": {"birefringence": "of the electrons alone, at long wavelengths; in size; not at the measured wavelength"}, "values": {"electronic permittivity along c": 2.33, "birefringence": 0.0271}, "minus_measured": {"electronic permittivity along c": 0.08}, "vCPU_hours": 4.9, "longest_run": "Our DFT code, PBE0 DFPT Γ-point phonons with their ground state (6 atoms, 175 k-points, spin-polarised): 6.9 min on 32 vCPUs (AMD EPYC)"}, {"method": "r²SCAN+U with independent particles and HSE06's gap", "program": "our DFT code", "structure_from": "r²SCAN+U", "calculation": "an absorption spectrum", "magnetic_order_of_its_ground_state": "antiferromagnetic", "qualified_as": {"electronic permittivity": "a mean over directions"}, "values": {"electronic permittivity": 2.24}, "vCPU_hours": 0.39, "longest_run": "Our DFT code, r²SCAN+U single point with independent-particle optics (6 atoms, 448 k-points, 29 empty bands, spin-polarised): 4.0 min on 4 vCPUs (Intel Xeon)", "time_is_shared_with": ["r²SCAN+U with independent particles and HSE06's gap, at 589 nm", "r²SCAN+U with independent particles and HSE06's gap, at long wavelengths"]}, {"method": "r²SCAN+U with independent particles and HSE06's gap, at 589 nm", "program": "our DFT code", "structure_from": "r²SCAN+U", "calculation": "an absorption spectrum", "magnetic_order_of_its_ground_state": "antiferromagnetic", "qualified_as": {"birefringence": "in size; not at the measured wavelength"}, "values": {"birefringence": 0.0221}, "vCPU_hours": 0.39, "longest_run": "Our DFT code, r²SCAN+U single point with independent-particle optics (6 atoms, 448 k-points, 29 empty bands, spin-polarised): 4.0 min on 4 vCPUs (Intel Xeon)", "time_is_shared_with": ["r²SCAN+U with independent particles and HSE06's gap", "r²SCAN+U with independent particles and HSE06's gap, at long wavelengths"]}, {"method": "r²SCAN+U with independent particles and HSE06's gap, at long wavelengths", "program": "our DFT code", "structure_from": "r²SCAN+U", "calculation": "an absorption spectrum", "magnetic_order_of_its_ground_state": "antiferromagnetic", "qualified_as": {"birefringence": "in size; not at the measured wavelength"}, "values": {"birefringence": 0.0215}, "vCPU_hours": 0.39, "longest_run": "Our DFT code, r²SCAN+U single point with independent-particle optics (6 atoms, 448 k-points, 29 empty bands, spin-polarised): 4.0 min on 4 vCPUs (Intel Xeon)", "time_is_shared_with": ["r²SCAN+U with independent particles and HSE06's gap", "r²SCAN+U with independent particles and HSE06's gap, at 589 nm"]}], "GW and the Bethe–Salpeter equation": [{"method": "r²SCAN+U with independent particles and G₀W₀'s gap", "program": "Our DFT code; VASP 6.6.1", "structure_from": "r²SCAN+U", "calculation": "an absorption spectrum", "magnetic_order_of_its_ground_state": "antiferromagnetic", "qualified_as": {"electronic permittivity": "a mean over directions"}, "values": {"electronic permittivity": 2.15}}, {"method": "r²SCAN+U with independent particles and G₀W₀'s gap, at 589 nm", "program": "Our DFT code; VASP 6.6.1", "structure_from": "r²SCAN+U", "calculation": "an absorption spectrum", "magnetic_order_of_its_ground_state": "antiferromagnetic", "qualified_as": {"birefringence": "in size; not at the measured wavelength"}, "values": {"birefringence": 0.0202}}, {"method": "r²SCAN+U with independent particles and G₀W₀'s gap, at long wavelengths", "program": "Our DFT code; VASP 6.6.1", "structure_from": "r²SCAN+U", "calculation": "an absorption spectrum", "magnetic_order_of_its_ground_state": "antiferromagnetic", "qualified_as": {"birefringence": "in size; not at the measured wavelength"}, "values": {"birefringence": 0.0197}}]}, "without_a_value": [{"methods": ["a repeat of the dielectric response, on r²SCAN+U in our DFT code"], "why": "It ran, and gave no value of this that we count."}, {"methods": ["the dielectric response, on r²SCANh in our DFT code"], "why": "It ran, and gave no value of this that we count. Its report says: A magnet's response isn't set up here in r²SCANh."}, {"methods": ["the dielectric response, on r²SCAN0 in our DFT code"], "why": "It ran, and gave no value of this that we count. Its report says: A magnet's response isn't set up here in r²SCAN0."}, {"methods": ["the electrons' response (functional: r2scan)"], "why": "Our set-up doesn't run it: The response to a field isn't set up here in r²SCAN for a magnet."}], "notes_on_the_results": {"notes_on_several_methods": [{"methods": ["PBE+D3", "revPBE+D3", "HSE06 in our DFT code, on the structure from r²SCAN+D3", "HSE06+D3"], "note": "D3's coefficients change steeply with this crystal's size, which may have given it a false cell, energy, modulus or magnetic order."}]}}